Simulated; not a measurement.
{"formula": "ScNi2", "space_group": "Fd-3m", "property": "cell", "units": {"volume": "Å³ per atom", "a": "Å"}, "notes": ["The measured volume is a single paper's, mostly at room temperature, and other papers' can differ from it by 1 or 2%.", "A calculated cell leaves out zero-point and thermal expansion, unless its method names them.", "The starting structure is a measured one from the Crystallography Open Database, with 6 atoms in the primitive cell.", "Each ground state has the lowest of a few collinear magnetic orders, which needn't be the real crystal's.", "A method without structure_from relaxed the crystal itself. Its time sums all of its runs on this crystal, with any search of magnetic orders. A method with structure_from starts from that ground state, whose runs its time leaves out, and so does one with relaxed_again_from, which then relaxes the crystal by its own method. Runs on elements and free atoms, which many crystals share, are mostly left out too. Machines differ, so like runs' times can differ severalfold. K-points are counted before symmetry."], "measured": [{"quantity": "volume", "value": 13.72, "conditions": "at an unlisted temperature", "source": "Izvestiya Akademii Nauk SSSR, Metally, page 203, 1984; COD 1522484"}, {"quantity": "a", "value": 6.906, "conditions": "at an unlisted temperature", "source": "Izvestiya Akademii Nauk SSSR, Metally, page 203, 1984; COD 1522484"}], "calculated": {"learned potentials": [{"method": "MACE-MPA-0 (a learned potential that was trained on PBE), at its own relaxed structure and not DFT's", "program": "UPET 0.3.1; MACE 0.3.16; ASE 3.30", "calculation": "a look by learned potentials", "values": {"volume": 13.65}, "minus_measured": {"volume": -0.07}, "vCPU_hours": 0.49, "longest_run": "The learned potentials MACE-MPA-0, PET-MAD, PET-OMat and PET-OMATPES, relaxation in each (36 atoms): 57 s on 4 vCPUs (AMD EPYC)", "time_is_shared_with": ["PET-OMATPES", "PET-OMat"]}, {"method": "PET-OMat (a learned potential that was trained on PBE), at its own relaxed structure and not DFT's", "program": "UPET 0.3.1; MACE 0.3.16; ASE 3.30", "calculation": "a look by learned potentials", "values": {"volume": 13.65}, "minus_measured": {"volume": -0.07}, "vCPU_hours": 0.49, "longest_run": "The learned potentials MACE-MPA-0, PET-MAD, PET-OMat and PET-OMATPES, relaxation in each (36 atoms): 57 s on 4 vCPUs (AMD EPYC)", "time_is_shared_with": ["PET-OMATPES", "MACE-MPA-0"]}, {"method": "PET-OMATPES (a learned potential that was trained on r²SCAN), at its own relaxed structure and not DFT's", "program": "UPET 0.3.1; MACE 0.3.16; ASE 3.30", "calculation": "a look by learned potentials", "values": {"volume": 13.42}, "minus_measured": {"volume": -0.3}, "vCPU_hours": 0.49, "longest_run": "The learned potentials MACE-MPA-0, PET-MAD, PET-OMat and PET-OMATPES, relaxation in each (36 atoms): 57 s on 4 vCPUs (AMD EPYC)", "time_is_shared_with": ["PET-OMat", "MACE-MPA-0"]}], "the local density approximation": [{"method": "LDA", "program": "our DFT code", "values": {"volume": 12.7, "a": 6.73}, "minus_measured": {"volume": -1.02, "a": -0.176}, "volume_above_measured_percent": -7.5, "magnetic_order": "none", "vCPU_hours": 0.032, "longest_run": "Our DFT code, LDA relaxation (6 atoms, 8×8×8 k-mesh, 6 steps): 6 s on 4 vCPUs (AMD EPYC)"}], "GGAs": [{"method": "AM05", "program": "VASP 6.6.1", "values": {"volume": 13.18, "a": 6.814}, "minus_measured": {"volume": -0.54, "a": -0.092}, "volume_above_measured_percent": -4.0, "magnetic_order": "none"}, {"method": "BLYP", "program": "our DFT code", "values": {"volume": 14.28, "a": 6.998}, "minus_measured": {"volume": 0.56, "a": 0.092}, "volume_above_measured_percent": 4.1, "magnetic_order": "none", "vCPU_hours": 0.036, "longest_run": "Our DFT code, BLYP relaxation (6 atoms, 8×8×8 k-mesh, 5 steps): 7 s on 4 vCPUs (AMD EPYC)"}, {"method": "PBE", "program": "VASP 6.6.1", "values": {"volume": 13.78, "a": 6.916}, "minus_measured": {"volume": 0.06, "a": 0.01}, "volume_above_measured_percent": 0.4, "magnetic_order": "none"}, {"method": "PBE", "program": "our DFT code", "values": {"volume": 13.77, "a": 6.915}, "minus_measured": {"volume": 0.05, "a": 0.009}, "volume_above_measured_percent": 0.4, "magnetic_order": "none", "vCPU_hours": 0.04, "longest_run": "Our DFT code, PBE relaxation (6 atoms, 8×8×8 k-mesh, 6 steps): 7 s on 4 vCPUs (AMD EPYC)"}, {"method": "PBEsol", "program": "our DFT code", "values": {"volume": 13.17, "a": 6.811}, "minus_measured": {"volume": -0.55, "a": -0.095}, "volume_above_measured_percent": -4.1, "magnetic_order": "none", "vCPU_hours": 0.033, "longest_run": "Our DFT code, PBEsol relaxation (6 atoms, 8×8×8 k-mesh, 6 steps): 6 s on 4 vCPUs (AMD EPYC)"}, {"method": "PBEsol", "program": "VASP 6.6.1", "values": {"volume": 13.18, "a": 6.814}, "minus_measured": {"volume": -0.54, "a": -0.092}, "volume_above_measured_percent": -4.0, "magnetic_order": "none"}, {"method": "revPBE", "program": "our DFT code", "values": {"volume": 14.08, "a": 6.965}, "minus_measured": {"volume": 0.36, "a": 0.059}, "volume_above_measured_percent": 2.6, "magnetic_order": "none", "vCPU_hours": 0.039, "longest_run": "Our DFT code, revPBE relaxation (6 atoms, 8×8×8 k-mesh, 5 steps): 7 s on 4 vCPUs (AMD EPYC)"}, {"method": "RPBE", "program": "our DFT code", "values": {"volume": 14.2, "a": 6.985}, "minus_measured": {"volume": 0.48, "a": 0.079}, "volume_above_measured_percent": 3.5, "magnetic_order": "none", "vCPU_hours": 0.038, "longest_run": "Our DFT code, RPBE relaxation (6 atoms, 8×8×8 k-mesh, 5 steps): 6 s on 4 vCPUs (AMD EPYC)"}], "GGAs with dispersion forces": [{"method": "BEEF-vdW", "program": "VASP 6.6.1", "values": {"volume": 13.94, "a": 6.942}, "minus_measured": {"volume": 0.22, "a": 0.036}, "volume_above_measured_percent": 1.6, "magnetic_order": "none"}, {"method": "optB86b-vdW", "program": "VASP 6.6.1", "values": {"volume": 13.42, "a": 6.854}, "minus_measured": {"volume": -0.3, "a": -0.052}, "volume_above_measured_percent": -2.2, "magnetic_order": "none"}, {"method": "optB88-vdW", "program": "VASP 6.6.1", "values": {"volume": 13.6, "a": 6.885}, "minus_measured": {"volume": -0.12, "a": -0.021}, "volume_above_measured_percent": -0.9, "magnetic_order": "none"}, {"method": "PBE+D3", "program": "our DFT code", "values": {"volume": 13.24, "a": 6.824}, "minus_measured": {"volume": -0.48, "a": -0.082}, "volume_above_measured_percent": -3.5, "magnetic_order": "none", "vCPU_hours": 0.036, "longest_run": "Our DFT code, PBE+D3 relaxation (6 atoms, 8×8×8 k-mesh, 5 steps): 6 s on 4 vCPUs (AMD EPYC)"}, {"method": "rev-vdW-DF2", "program": "VASP 6.6.1", "values": {"volume": 13.46, "a": 6.861}, "minus_measured": {"volume": -0.26, "a": -0.045}, "volume_above_measured_percent": -1.9, "magnetic_order": "none"}, {"method": "revPBE+D3", "program": "our DFT code", "values": {"volume": 13.04, "a": 6.79}, "minus_measured": {"volume": -0.68, "a": -0.116}, "volume_above_measured_percent": -5.0, "magnetic_order": "none", "vCPU_hours": 0.04, "longest_run": "Our DFT code, revPBE+D3 relaxation (6 atoms, 8×8×8 k-mesh, 6 steps): 6 s on 4 vCPUs (AMD EPYC)"}, {"method": "rVV10", "program": "VASP 6.6.1", "values": {"volume": 13.89, "a": 6.934}, "minus_measured": {"volume": 0.17, "a": 0.028}, "volume_above_measured_percent": 1.2, "magnetic_order": "none"}, {"method": "vdW-DF-cx", "program": "VASP 6.6.1", "values": {"volume": 13.26, "a": 6.827}, "minus_measured": {"volume": -0.46, "a": -0.079}, "volume_above_measured_percent": -3.4, "magnetic_order": "none"}, {"method": "vdW-DF2", "program": "VASP 6.6.1", "values": {"volume": 14.61, "a": 7.052}, "minus_measured": {"volume": 0.89, "a": 0.146}, "volume_above_measured_percent": 6.5, "magnetic_order": "none"}, {"method": "vdW-DF3-opt2", "program": "VASP 6.6.1", "values": {"volume": 13.4, "a": 6.851}, "minus_measured": {"volume": -0.32, "a": -0.055}, "volume_above_measured_percent": -2.4, "magnetic_order": "none"}], "meta-GGAs": [{"method": "LAK", "program": "VASP 6.6.1", "values": {"volume": 13.97, "a": 6.948}, "minus_measured": {"volume": 0.25, "a": 0.042}, "volume_above_measured_percent": 1.8, "magnetic_order": "none"}, {"method": "MS2", "program": "VASP 6.6.1", "values": {"volume": 13.29, "a": 6.832}, "minus_measured": {"volume": -0.43, "a": -0.074}, "volume_above_measured_percent": -3.2, "magnetic_order": "none"}, {"method": "revTPSS", "program": "VASP 6.6.1", "values": {"volume": 13.2, "a": 6.817}, "minus_measured": {"volume": -0.52, "a": -0.089}, "volume_above_measured_percent": -3.8, "magnetic_order": "none"}, {"method": "r²SCAN", "program": "our DFT code", "values": {"volume": 13.38, "a": 6.848}, "minus_measured": {"volume": -0.34, "a": -0.058}, "volume_above_measured_percent": -2.5, "magnetic_order": "none", "vCPU_hours": 0.053, "longest_run": "Our DFT code, r²SCAN relaxation (6 atoms, 8×8×8 k-mesh, spin-polarised, 4 steps): 10 s on 4 vCPUs (AMD EPYC)"}, {"method": "r²SCAN", "program": "VASP 6.6.1", "values": {"volume": 13.36, "a": 6.845}, "minus_measured": {"volume": -0.36, "a": -0.061}, "volume_above_measured_percent": -2.6, "magnetic_order": "none"}, {"method": "r²SCAN", "program": "ABINIT 10.8.3", "values": {"volume": 13.43, "a": 6.856}, "minus_measured": {"volume": -0.29, "a": -0.05}, "volume_above_measured_percent": -2.2, "magnetic_order": "none"}, {"method": "r²SCAN+D3", "program": "our DFT code", "values": {"volume": 13.15, "a": 6.809}, "minus_measured": {"volume": -0.57, "a": -0.097}, "volume_above_measured_percent": -4.2, "magnetic_order": "none", "vCPU_hours": 0.061, "longest_run": "Our DFT code, r²SCAN+D3 relaxation (6 atoms, 8×8×8 k-mesh, spin-polarised, 6 steps): 15 s on 4 vCPUs (AMD EPYC)"}, {"method": "r²SCAN+D4", "program": "our DFT code", "values": {"volume": 13.26, "a": 6.827}, "minus_measured": {"volume": -0.46, "a": -0.079}, "volume_above_measured_percent": -3.4, "magnetic_order": "none", "vCPU_hours": 0.057, "longest_run": "Our DFT code, r²SCAN+D4 relaxation (6 atoms, 8×8×8 k-mesh, spin-polarised, 6 steps): 12 s on 4 vCPUs (AMD EPYC)"}, {"method": "r²SCAN+rVV10", "program": "our DFT code", "values": {"volume": 13.25, "a": 6.826}, "minus_measured": {"volume": -0.47, "a": -0.08}, "volume_above_measured_percent": -3.5, "magnetic_order": "none", "vCPU_hours": 0.06, "longest_run": "Our DFT code, r²SCAN+rVV10 relaxation (6 atoms, 8×8×8 k-mesh, spin-polarised, 6 steps): 15 s on 4 vCPUs (AMD EPYC)"}], "hybrid functionals": [{"method": "B3LYP", "program": "our DFT code", "values": {"volume": 13.83, "a": 6.924}, "minus_measured": {"volume": 0.11, "a": 0.018}, "volume_above_measured_percent": 0.8, "magnetic_order": "none", "vCPU_hours": 0.89, "longest_run": "Our DFT code, B3LYP single point (6 atoms, 5×5×5 k-mesh, spin-polarised): 73 s on 16 vCPUs (AMD EPYC)"}, {"method": "HSE06", "program": "our DFT code", "values": {"volume": 13.56, "a": 6.879}, "minus_measured": {"volume": -0.16, "a": -0.027}, "volume_above_measured_percent": -1.2, "magnetic_order": "ferrimagnetic", "vCPU_hours": 1.6, "longest_run": "Our DFT code, HSE06 relaxation (6 atoms, 5×5×5 k-mesh, spin-polarised, 4 steps): 2.9 min on 16 vCPUs (Intel Xeon)"}, {"method": "HSE06+D3", "program": "our DFT code", "values": {"volume": 12.85, "a": 6.757}, "minus_measured": {"volume": -0.87, "a": -0.149}, "volume_above_measured_percent": -6.3, "magnetic_order": "ferrimagnetic", "vCPU_hours": 1.6, "longest_run": "Our DFT code, HSE06+D3 relaxation (6 atoms, 5×5×5 k-mesh, spin-polarised, 4 steps): 2.4 min on 16 vCPUs (Intel Xeon)"}, {"method": "HSEsol", "program": "our DFT code", "values": {"volume": 13.08, "a": 6.796}, "minus_measured": {"volume": -0.64, "a": -0.11}, "volume_above_measured_percent": -4.7, "magnetic_order": "ferrimagnetic", "vCPU_hours": 2.6, "longest_run": "Our DFT code, HSEsol relaxation (6 atoms, 5×5×5 k-mesh, spin-polarised, 4 steps): 6.2 min on 16 vCPUs (AMD EPYC)"}, {"method": "PBE0", "program": "our DFT code", "values": {"volume": 13.41, "a": 6.853}, "minus_measured": {"volume": -0.31, "a": -0.053}, "volume_above_measured_percent": -2.3, "magnetic_order": "none", "vCPU_hours": 0.67, "longest_run": "Our DFT code, PBE0 single point (6 atoms, 5×5×5 k-mesh, spin-polarised): 71 s on 16 vCPUs (AMD EPYC)"}, {"method": "r²SCAN0", "program": "our DFT code", "values": {"volume": 13.75, "a": 6.911}, "minus_measured": {"volume": 0.03, "a": 0.005}, "volume_above_measured_percent": 0.2, "magnetic_order": "ferrimagnetic", "vCPU_hours": 1.8, "longest_run": "Our DFT code, r²SCAN0 relaxation (6 atoms, 5×5×5 k-mesh, spin-polarised, 4 steps): 3.7 min on 16 vCPUs (Intel Xeon)"}, {"method": "r²SCANh", "program": "our DFT code", "values": {"volume": 13.35, "a": 6.842}, "minus_measured": {"volume": -0.37, "a": -0.064}, "volume_above_measured_percent": -2.7, "magnetic_order": "ferrimagnetic", "vCPU_hours": 2.0, "longest_run": "Our DFT code, r²SCANh relaxation (6 atoms, 5×5×5 k-mesh, 4 steps): 3.2 min on 16 vCPUs (AMD EPYC)"}]}, "without_a_value": [{"methods": ["SCAN in VASP"], "why": "Our set-up doesn't run it."}, {"methods": ["PBE+U in our DFT code"], "why": "Our set-up doesn't run it: PBE+U's Hubbard U and elements' energies were fitted to oxides, and don't hold in an alloy."}, {"methods": ["r²SCAN-L in VASP"], "why": "Our set-up doesn't run it."}, {"methods": ["OFR2 in VASP"], "why": "Our set-up doesn't run it."}]}